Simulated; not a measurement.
{"formula": "CeS", "space_group": "Fm-3m", "property": "heat capacity and entropy", "units": {"heat capacity": "J/(K·mol of atoms)", "standard entropy": "J/(K·mol of atoms)"}, "notes": ["A measured heat capacity is at constant pressure, and so tends to lie above one at constant volume. It also includes any share of the spins and of the conduction electrons.", "A measured entropy includes any share of the spins and of the conduction electrons, and what expansion adds, which a value at a fixed volume leaves out.", "The starting structure is a measured one from the Crystallography Open Database, with 2 atoms in the primitive cell.", "Each ground state has the lowest of a few collinear magnetic orders, which needn't be the real crystal's.", "A method without structure_from relaxed the crystal itself. Its time sums all of its runs on this crystal, with any search of magnetic orders. A method with structure_from starts from that ground state, whose runs its time leaves out, and so does one with relaxed_again_from, which then relaxes the crystal by its own method. Runs on elements and free atoms, which many crystals share, are mostly left out too. Machines differ, so like runs' times can differ severalfold. K-points are counted before symmetry."], "measured": [{"quantity": "heat capacity", "value": 25, "conditions": "at 298 K", "source": "quoted by the CRC Handbook of Chemistry and Physics, 2000"}, {"quantity": "standard entropy", "value": 39.1, "conditions": "at 298 K", "source": "quoted by the CRC Handbook of Chemistry and Physics, 2000"}], "calculated": {"learned potentials": [{"method": "PET-OMat, quasi-harmonic to first order, at constant pressure, on a structure that the potential relaxed and DFT didn't, at 300 K", "program": "the learned potential PET-OMat", "relaxed_again_from": "r²SCAN", "calculation": "quasi-harmonic phonons in a learned potential", "notes": ["The ground state's runs didn't search the filling of the open d or f shell, so a state of lower energy, perhaps with a gap, may have been missed."], "values": {"heat capacity": 23.5}, "minus_measured": {"heat capacity": -1.5}, "vCPU_hours": 0.036, "longest_run": "The learned potential PET-OMat, relaxation, and quasi-harmonic phonons in supercells (2-atom unit cell): 22 s on 4 vCPUs (AMD EPYC)"}]}, "without_a_value": [{"methods": ["quasi-harmonic phonons (functional: r2SCAN), on r²SCAN"], "why": "It ran, and gave no value of this that we count. Its report says: The expansion isn't settled, since in at least one of its runs a moment ended 2.1 μB from its value in the relaxed crystal, because either the moments are delicate or that run settled in another magnetic state."}, {"methods": ["quasi-harmonic phonons (functional: PBEsol), on r²SCAN"], "why": "It ran, and gave no value of this that we count. Its report says: The expansion isn't settled, since that state's volume is 10% smaller than the ground state's, so its expansion would be another crystal's."}, {"methods": ["quasi-harmonic phonons in a learned potential (potential: PET-MAD), on r²SCAN"]}, {"methods": ["quasi-harmonic phonons in a learned potential (potential: PET-OMAD), on r²SCAN"]}]}